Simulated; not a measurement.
{"formula": "RbPSe6", "space_group": "Pca2_1", "property": "cell", "units": {"volume": "Å³ per atom", "a": "Å", "b": "Å", "c": "Å"}, "notes": ["The measured volume is a single paper's, mostly at room temperature, and other papers' can differ from it by 1 or 2%.", "A calculated cell leaves out zero-point and thermal expansion, unless its method names them.", "The starting structure is a measured one from the Crystallography Open Database, with 32 atoms in the primitive cell.", "A method without structure_from relaxed the crystal itself. Its time sums all of its runs on this crystal, with any search of magnetic orders. A method with structure_from starts from that ground state, whose runs its time leaves out, and so does one with relaxed_again_from, which then relaxes the crystal by its own method. Runs on elements and free atoms, which many crystals share, are mostly left out too. Machines differ, so like runs' times can differ severalfold. K-points are counted before symmetry."], "caution": "Some of these results are doubtful; see the notes after them.", "measured": [{"quantity": "volume", "value": 28.92, "conditions": "at an unlisted temperature", "source": "Chung et al., Inorganic Chemistry, 2004; COD 4310931"}, {"quantity": "a", "value": 11.776, "conditions": "at an unlisted temperature", "source": "Chung et al., Inorganic Chemistry, 2004; COD 4310931"}, {"quantity": "b", "value": 6.858, "conditions": "at an unlisted temperature", "source": "Chung et al., Inorganic Chemistry, 2004; COD 4310931"}, {"quantity": "c", "value": 11.46, "conditions": "at an unlisted temperature", "source": "Chung et al., Inorganic Chemistry, 2004; COD 4310931"}], "calculated": {"the local density approximation": [{"method": "LDA", "program": "our DFT code", "values": {"volume": 26.17, "a": 11.529, "b": 6.631, "c": 10.955}, "minus_measured": {"volume": -2.75, "a": -0.247, "b": -0.227, "c": -0.505}, "volume_above_measured_percent": -9.5, "vCPU_hours": 1.1, "longest_run": "Our DFT code, LDA relaxation (32 atoms, 12 k-points, 12 steps): 81 s on 16 vCPUs (AMD EPYC)"}], "GGAs": [{"method": "AM05", "program": "VASP 6.6.1", "values": {"volume": 30.86, "a": 12.27, "b": 7.012, "c": 11.479}, "minus_measured": {"volume": 1.94, "a": 0.494, "b": 0.154, "c": 0.019}, "volume_above_measured_percent": 6.7}, {"method": "BLYP", "program": "our DFT code", "caution": "Some of these results are doubtful; see the notes after them.", "values": {"volume": 57.85}, "minus_measured": {"volume": 28.93}, "volume_above_measured_percent": 100.0, "vCPU_hours": 1.4, "longest_run": "Our DFT code, BLYP relaxation (32 atoms, 12 k-points, 27 steps): 3.0 min on 16 vCPUs (AMD EPYC)"}, {"method": "PBE", "program": "VASP 6.6.1", "values": {"volume": 32.22, "a": 12.439, "b": 7.068, "c": 11.728}, "minus_measured": {"volume": 3.3, "a": 0.663, "b": 0.21, "c": 0.268}, "volume_above_measured_percent": 11.4}, {"method": "PBE", "program": "our DFT code", "values": {"volume": 32.22, "a": 12.437, "b": 7.069, "c": 11.728}, "minus_measured": {"volume": 3.3, "a": 0.661, "b": 0.211, "c": 0.268}, "volume_above_measured_percent": 11.4, "vCPU_hours": 1.4, "longest_run": "Our DFT code, PBE relaxation (32 atoms, 12 k-points, 14 steps): 97 s on 16 vCPUs (AMD EPYC)"}, {"method": "PBEsol", "program": "our DFT code", "values": {"volume": 28.16, "a": 11.863, "b": 6.78, "c": 11.202}, "minus_measured": {"volume": -0.76, "a": 0.087, "b": -0.078, "c": -0.258}, "volume_above_measured_percent": -2.6, "vCPU_hours": 1.1, "longest_run": "Our DFT code, PBEsol relaxation (32 atoms, 12 k-points, 12 steps): 61 s on 16 vCPUs (AMD EPYC)"}, {"method": "PBEsol", "program": "VASP 6.6.1", "values": {"volume": 28.14, "a": 11.87, "b": 6.769, "c": 11.206}, "minus_measured": {"volume": -0.78, "a": 0.094, "b": -0.089, "c": -0.254}, "volume_above_measured_percent": -2.7}, {"method": "revPBE", "program": "our DFT code", "caution": "Some of these results are doubtful; see the notes after them.", "values": {"volume": 44.61}, "minus_measured": {"volume": 15.69}, "volume_above_measured_percent": 54.3, "vCPU_hours": 1.6, "longest_run": "Our DFT code, revPBE relaxation (32 atoms, 12 k-points, 20 steps): 2.7 min on 16 vCPUs (AMD EPYC)"}, {"method": "RPBE", "program": "our DFT code", "caution": "Some of these results are doubtful; see the notes after them.", "values": {"volume": 43.18, "a": 12.937, "b": 8.156, "c": 13.095}, "minus_measured": {"volume": 14.26, "a": 1.161, "b": 1.298, "c": 1.635}, "volume_above_measured_percent": 49.3, "vCPU_hours": 1.2, "longest_run": "Our DFT code, RPBE single point with band energies (32 atoms, 12 k-points, bands at 47 k-points): 2.0 min on 16 vCPUs (Intel Xeon)"}], "GGAs with dispersion forces": [{"method": "BEEF-vdW", "program": "VASP 6.6.1", "values": {"volume": 32.68, "a": 12.435, "b": 7.088, "c": 11.864}, "minus_measured": {"volume": 3.76, "a": 0.659, "b": 0.23, "c": 0.404}, "volume_above_measured_percent": 13.0}, {"method": "optB86b-vdW", "program": "VASP 6.6.1", "values": {"volume": 28.32, "a": 11.865, "b": 6.792, "c": 11.246}, "minus_measured": {"volume": -0.6, "a": 0.089, "b": -0.066, "c": -0.214}, "volume_above_measured_percent": -2.1}, {"method": "optB88-vdW", "program": "VASP 6.6.1", "values": {"volume": 28.99, "a": 11.977, "b": 6.828, "c": 11.345}, "minus_measured": {"volume": 0.07, "a": 0.201, "b": -0.03, "c": -0.115}, "volume_above_measured_percent": 0.2}, {"method": "PBE+D3", "program": "our DFT code", "values": {"volume": 27.97, "a": 11.835, "b": 6.761, "c": 11.187}, "minus_measured": {"volume": -0.95, "a": 0.059, "b": -0.097, "c": -0.273}, "volume_above_measured_percent": -3.3, "vCPU_hours": 1.2, "longest_run": "Our DFT code, PBE+D3 single point with band energies (32 atoms, 12 k-points, bands at 47 k-points): 85 s on 16 vCPUs (Intel Xeon)"}, {"method": "rev-vdW-DF2", "program": "VASP 6.6.1", "values": {"volume": 28.42, "a": 11.889, "b": 6.796, "c": 11.257}, "minus_measured": {"volume": -0.5, "a": 0.113, "b": -0.062, "c": -0.203}, "volume_above_measured_percent": -1.7}, {"method": "revPBE+D3", "program": "our DFT code", "values": {"volume": 27.19, "a": 11.707, "b": 6.706, "c": 11.082}, "minus_measured": {"volume": -1.73, "a": -0.069, "b": -0.152, "c": -0.378}, "volume_above_measured_percent": -6.0, "vCPU_hours": 1.1, "longest_run": "Our DFT code, revPBE+D3 relaxation (32 atoms, 12 k-points, 10 steps): 87 s on 16 vCPUs (Intel Xeon)"}, {"method": "rVV10", "program": "VASP 6.6.1", "values": {"volume": 29.32, "a": 12.033, "b": 6.825, "c": 11.425}, "minus_measured": {"volume": 0.4, "a": 0.257, "b": -0.033, "c": -0.035}, "volume_above_measured_percent": 1.4}, {"method": "vdW-DF-cx", "program": "VASP 6.6.1", "values": {"volume": 27.82, "a": 11.782, "b": 6.761, "c": 11.175}, "minus_measured": {"volume": -1.1, "a": 0.006, "b": -0.097, "c": -0.285}, "volume_above_measured_percent": -3.8}, {"method": "vdW-DF2", "program": "VASP 6.6.1", "values": {"volume": 32.59, "a": 12.55, "b": 7.02, "c": 11.837}, "minus_measured": {"volume": 3.67, "a": 0.774, "b": 0.162, "c": 0.377}, "volume_above_measured_percent": 12.7}, {"method": "vdW-DF3-opt2", "program": "VASP 6.6.1", "values": {"volume": 27.94, "a": 11.812, "b": 6.762, "c": 11.193}, "minus_measured": {"volume": -0.98, "a": 0.036, "b": -0.096, "c": -0.267}, "volume_above_measured_percent": -3.4}], "meta-GGAs": [{"method": "LAK", "program": "VASP 6.6.1", "values": {"volume": 31.5, "a": 12.021, "b": 7.001, "c": 11.978}, "minus_measured": {"volume": 2.58, "a": 0.245, "b": 0.143, "c": 0.518}, "volume_above_measured_percent": 8.9}, {"method": "MS2", "program": "VASP 6.6.1", "values": {"volume": 30.01, "a": 12.018, "b": 6.993, "c": 11.425}, "minus_measured": {"volume": 1.09, "a": 0.242, "b": 0.135, "c": -0.035}, "volume_above_measured_percent": 3.7}, {"method": "revTPSS", "program": "VASP 6.6.1", "values": {"volume": 30.17, "a": 12.024, "b": 6.989, "c": 11.489}, "minus_measured": {"volume": 1.25, "a": 0.248, "b": 0.131, "c": 0.029}, "volume_above_measured_percent": 4.3}, {"method": "r²SCAN", "program": "our DFT code", "values": {"volume": 30.61, "a": 12.009, "b": 6.982, "c": 11.68}, "minus_measured": {"volume": 1.69, "a": 0.233, "b": 0.124, "c": 0.22}, "volume_above_measured_percent": 5.8, "vCPU_hours": 1.5, "longest_run": "Our DFT code, r²SCAN single point with band energies (32 atoms, 12 k-points, bands at 47 k-points): 1.9 min on 16 vCPUs (Intel Xeon)"}, {"method": "r²SCAN", "program": "VASP 6.6.1", "values": {"volume": 30.58, "a": 12.014, "b": 6.98, "c": 11.67}, "minus_measured": {"volume": 1.66, "a": 0.238, "b": 0.122, "c": 0.21}, "volume_above_measured_percent": 5.7}, {"method": "r²SCAN", "program": "ABINIT 10.8.3", "values": {"volume": 30.58, "a": 12.038, "b": 6.975, "c": 11.653}, "minus_measured": {"volume": 1.66, "a": 0.262, "b": 0.117, "c": 0.193}, "volume_above_measured_percent": 5.7}, {"method": "r²SCAN+D3", "program": "our DFT code", "values": {"volume": 28.93, "a": 11.809, "b": 6.858, "c": 11.43}, "minus_measured": {"volume": 0.01, "a": 0.033, "b": 0.0, "c": -0.03}, "volume_above_measured_percent": 0.0, "vCPU_hours": 1.5, "longest_run": "Our DFT code, r²SCAN+D3 single point (32 atoms, 12 k-points, spin-polarised): 62 s on 16 vCPUs (Intel Xeon)"}, {"method": "r²SCAN+D4", "program": "our DFT code", "values": {"volume": 29.87, "a": 11.934, "b": 6.931, "c": 11.555}, "minus_measured": {"volume": 0.95, "a": 0.158, "b": 0.073, "c": 0.095}, "volume_above_measured_percent": 3.3, "vCPU_hours": 1.5, "longest_run": "Our DFT code, r²SCAN+D4 single point with band energies (32 atoms, 12 k-points, bands at 47 k-points): 60 s on 16 vCPUs (AMD EPYC)"}, {"method": "r²SCAN+rVV10", "program": "our DFT code", "values": {"volume": 28.82, "a": 11.792, "b": 6.852, "c": 11.414}, "minus_measured": {"volume": -0.1, "a": 0.016, "b": -0.006, "c": -0.046}, "volume_above_measured_percent": -0.4, "vCPU_hours": 1.6, "longest_run": "Our DFT code, r²SCAN+rVV10 relaxation (32 atoms, 12 k-points, 11 steps): 58 s on 16 vCPUs (AMD EPYC)"}], "hybrid functionals": [{"method": "B3LYP", "program": "our DFT code", "caution": "Some of these results are doubtful; see the notes after them.", "values": {"volume": 37.3, "a": 12.573, "b": 7.451, "c": 12.741}, "minus_measured": {"volume": 8.38, "a": 0.797, "b": 0.593, "c": 1.281}, "volume_above_measured_percent": 29.0, "vCPU_hours": 5.0, "longest_run": "Our DFT code, B3LYP relaxation (32 atoms, 8 k-points, 13 steps): 4.7 min on 32 vCPUs (AMD EPYC)"}, {"method": "HSE06", "program": "our DFT code", "values": {"volume": 31.83, "a": 12.226, "b": 7.095, "c": 11.741}, "minus_measured": {"volume": 2.91, "a": 0.45, "b": 0.237, "c": 0.281}, "volume_above_measured_percent": 10.0, "vCPU_hours": 4.1, "longest_run": "Our DFT code, HSE06 relaxation (32 atoms, 8 k-points, 10 steps): 4.1 min on 32 vCPUs (Intel Xeon)"}, {"method": "HSE06", "program": "VASP 6.6.1", "values": {"volume": 31.78, "a": 12.146, "b": 7.124, "c": 11.753}, "minus_measured": {"volume": 2.86, "a": 0.37, "b": 0.266, "c": 0.293}, "volume_above_measured_percent": 9.9}, {"method": "HSE06+D3", "program": "our DFT code", "values": {"volume": 27.06, "a": 11.597, "b": 6.727, "c": 11.101}, "minus_measured": {"volume": -1.86, "a": -0.179, "b": -0.131, "c": -0.359}, "volume_above_measured_percent": -6.4, "vCPU_hours": 3.1, "longest_run": "Our DFT code, HSE06+D3 relaxation (32 atoms, 8 k-points, 7 steps): 2.2 min on 32 vCPUs (AMD EPYC)"}, {"method": "HSEsol", "program": "our DFT code", "values": {"volume": 28.77, "a": 11.798, "b": 6.855, "c": 11.381}, "minus_measured": {"volume": -0.15, "a": 0.022, "b": -0.003, "c": -0.079}, "volume_above_measured_percent": -0.5, "vCPU_hours": 13, "longest_run": "Our DFT code, HSEsol relaxation (32 atoms, 8 k-points, 7 steps): 16 min on 32 vCPUs (AMD EPYC)"}, {"method": "PBE0", "program": "our DFT code", "values": {"volume": 31.74, "a": 12.184, "b": 7.082, "c": 11.771}, "minus_measured": {"volume": 2.82, "a": 0.408, "b": 0.224, "c": 0.311}, "volume_above_measured_percent": 9.7, "vCPU_hours": 3.0, "longest_run": "Our DFT code, PBE0 relaxation (32 atoms, 8 k-points, 8 steps): 2.2 min on 32 vCPUs (AMD EPYC)"}, {"method": "r²SCAN0", "program": "our DFT code", "values": {"volume": 30.61, "a": 11.93, "b": 7.005, "c": 11.721}, "minus_measured": {"volume": 1.69, "a": 0.154, "b": 0.147, "c": 0.261}, "volume_above_measured_percent": 5.8, "vCPU_hours": 4.9, "longest_run": "Our DFT code, r²SCAN0 relaxation (32 atoms, 8 k-points, 9 steps): 4.2 min on 32 vCPUs (Intel Xeon)"}, {"method": "r²SCANh", "program": "our DFT code", "values": {"volume": 30.61, "a": 11.969, "b": 6.991, "c": 11.705}, "minus_measured": {"volume": 1.69, "a": 0.193, "b": 0.133, "c": 0.245}, "volume_above_measured_percent": 5.8, "vCPU_hours": 3.3, "longest_run": "Our DFT code, r²SCANh relaxation (32 atoms, 8 k-points, 8 steps): 2.8 min on 32 vCPUs (Intel Xeon)"}]}, "without_a_value": [{"methods": ["SCAN in VASP"], "why": "Our set-up doesn't run it."}, {"methods": ["r²SCAN-L in VASP"], "why": "Our set-up doesn't run it."}, {"methods": ["OFR2 in VASP"], "why": "Our set-up doesn't run it."}], "notes_on_the_results": {"notes_on_several_methods": [{"methods": ["BLYP", "revPBE", "RPBE", "B3LYP"], "note": "Its relaxation moved far from the starting structure, so its bonding may differ from the real crystal's."}]}}